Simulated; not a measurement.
{"formula": "Ca2CuO3", "space_group": "Immm", "property": "magnetic order and moments", "units": {}, "notes": ["A real order can be non-collinear, or repeat over a longer distance than any of the few arrangements that are calculated.", "A calculated order is given here only by its sort, so an antiferromagnetic one may have another pattern than the measured one.", "The measured volume is a single paper's, mostly at room temperature, and other papers' can differ from it by 1 or 2%.", "The starting structure is a measured one from the Crystallography Open Database, with 6 atoms in the primitive cell.", "The ground states with a U are in r²SCAN+U (U = 3 eV on Cu).", "Each ground state has the lowest of a few collinear magnetic orders, which needn't be the real crystal's.", "A method without structure_from relaxed the crystal itself. Its time sums all of its runs on this crystal, with any search of magnetic orders. A method with structure_from starts from that ground state, whose runs its time leaves out, and so does one with relaxed_again_from, which then relaxes the crystal by its own method. Runs on elements and free atoms, which many crystals share, are mostly left out too. Machines differ, so like runs' times can differ severalfold. K-points are counted before symmetry."], "measured": [{"quantity": "magnetic order", "value": "antiferromagnetic", "conditions": "by muon spin relaxation, on a single crystal, at low temperature", "source": "Kojima et al., arXiv:cond-mat/9701091, 1997"}], "calculated": {"the local density approximation": [{"method": "LDA, among collinear orders", "program": "our DFT code", "qualified_as": {"magnetic order": "undecided"}, "notes": ["The ground state's runs didn't search the filling of the open d or f shell, so a state of lower energy, perhaps with a gap, may have been missed."], "values": {"magnetic order": "antiferromagnetic"}, "volume_above_measured_percent": -6.7, "vCPU_hours": 0.26, "longest_run": "Our DFT code, LDA single point with band energies (12 atoms, 800 k-points, bands at 428 k-points, spin-polarised): 16 s on 16 vCPUs (AMD EPYC)"}], "GGAs": [{"method": "AM05, among collinear orders", "program": "VASP 6.6.1", "values": {"magnetic order": "none"}, "volume_above_measured_percent": -2.1}, {"method": "BLYP, among collinear orders", "program": "our DFT code", "values": {"magnetic order": "antiferromagnetic"}, "volume_above_measured_percent": 5.0, "vCPU_hours": 1.8, "longest_run": "Our DFT code, BLYP relaxation (24 atoms, 400 k-points, spin-polarised, 5 steps): 3.6 min on 16 vCPUs (Intel Xeon)"}, {"method": "PBE, among collinear orders", "program": "our DFT code", "values": {"magnetic order": "antiferromagnetic"}, "volume_above_measured_percent": 1.8, "vCPU_hours": 1.0, "longest_run": "Our DFT code, PBE relaxation (24 atoms, 400 k-points, spin-polarised, 4 steps): 52 s on 16 vCPUs (AMD EPYC)"}, {"method": "PBEsol, among collinear orders", "program": "our DFT code", "values": {"magnetic order": "antiferromagnetic"}, "volume_above_measured_percent": -2.8, "vCPU_hours": 0.36, "longest_run": "Our DFT code, PBEsol relaxation (12 atoms, 600 k-points, spin-polarised, 4 steps): 18 s on 16 vCPUs (AMD EPYC)"}, {"method": "revPBE, among collinear orders", "program": "our DFT code", "values": {"magnetic order": "antiferromagnetic"}, "volume_above_measured_percent": 4.7, "vCPU_hours": 1.0, "longest_run": "Our DFT code, revPBE relaxation (24 atoms, 400 k-points, spin-polarised, 5 steps): 69 s on 16 vCPUs (AMD EPYC)"}, {"method": "RPBE, among collinear orders", "program": "our DFT code", "values": {"magnetic order": "antiferromagnetic"}, "volume_above_measured_percent": 5.8, "vCPU_hours": 1.1, "longest_run": "Our DFT code, RPBE single point (24 atoms, 400 k-points, spin-polarised): 68 s on 16 vCPUs (Intel Xeon)"}], "GGAs with dispersion forces": [{"method": "BEEF-vdW, among collinear orders", "program": "VASP 6.6.1", "values": {"magnetic order": "antiferromagnetic"}, "volume_above_measured_percent": 3.6}, {"method": "optB86b-vdW, among collinear orders", "program": "VASP 6.6.1", "values": {"magnetic order": "antiferromagnetic"}, "volume_above_measured_percent": -1.3}, {"method": "optB88-vdW, among collinear orders", "program": "VASP 6.6.1", "values": {"magnetic order": "antiferromagnetic"}, "volume_above_measured_percent": -0.3}, {"method": "PBE+D3, among collinear orders", "program": "our DFT code", "values": {"magnetic order": "antiferromagnetic"}, "volume_above_measured_percent": -1.5, "vCPU_hours": 0.4, "longest_run": "Our DFT code, PBE+D3 single point with band energies (12 atoms, 600 k-points, bands at 274 k-points, spin-polarised): 16 s on 16 vCPUs (AMD EPYC)"}, {"method": "rev-vdW-DF2, among collinear orders", "program": "VASP 6.6.1", "values": {"magnetic order": "antiferromagnetic"}, "volume_above_measured_percent": -0.9}, {"method": "revPBE+D3, among collinear orders", "program": "our DFT code", "values": {"magnetic order": "antiferromagnetic"}, "volume_above_measured_percent": -1.8, "vCPU_hours": 4.3, "longest_run": "Our DFT code, revPBE+D3 relaxation (24 atoms, 150 k-points, spin-polarised, 5 steps): 4.4 min on 32 vCPUs (AMD EPYC)"}, {"method": "rVV10, among collinear orders", "program": "VASP 6.6.1", "values": {"magnetic order": "antiferromagnetic"}, "volume_above_measured_percent": 1.8}, {"method": "vdW-DF-cx, among collinear orders", "program": "VASP 6.6.1", "values": {"magnetic order": "antiferromagnetic"}, "volume_above_measured_percent": -2.2}, {"method": "vdW-DF2, among collinear orders", "program": "VASP 6.6.1", "values": {"magnetic order": "antiferromagnetic"}, "volume_above_measured_percent": 6.3}, {"method": "vdW-DF3-opt2, among collinear orders", "program": "VASP 6.6.1", "values": {"magnetic order": "antiferromagnetic"}, "volume_above_measured_percent": -1.6}], "meta-GGAs": [{"method": "LAK, among collinear orders", "program": "VASP 6.6.1", "values": {"magnetic order": "antiferromagnetic"}, "volume_above_measured_percent": 1.4}, {"method": "MS2, among collinear orders", "program": "VASP 6.6.1", "values": {"magnetic order": "antiferromagnetic"}, "volume_above_measured_percent": -1.1}, {"method": "revTPSS, among collinear orders", "program": "VASP 6.6.1", "values": {"magnetic order": "antiferromagnetic"}, "volume_above_measured_percent": -0.8}, {"method": "r²SCAN+D3, among collinear orders", "program": "our DFT code", "values": {"magnetic order": "antiferromagnetic"}, "volume_above_measured_percent": -2.7, "vCPU_hours": 0.45, "longest_run": "Our DFT code, r²SCAN+D3 single point (24 atoms, 84 k-points, spin-polarised, light settings): 16 s on 16 vCPUs (Intel Xeon)"}, {"method": "r²SCAN+D4, among collinear orders", "program": "our DFT code", "values": {"magnetic order": "antiferromagnetic"}, "volume_above_measured_percent": -2.1, "vCPU_hours": 0.43, "longest_run": "Our DFT code, r²SCAN+D4 single point with band energies (12 atoms, 288 k-points, bands at 151 k-points, spin-polarised): 19 s on 16 vCPUs (AMD EPYC)"}, {"method": "r²SCAN+rVV10, among collinear orders", "program": "our DFT code", "values": {"magnetic order": "antiferromagnetic"}, "volume_above_measured_percent": -2.3, "vCPU_hours": 0.45, "longest_run": "Our DFT code, r²SCAN+rVV10 single point with band energies (12 atoms, 288 k-points, bands at 151 k-points, spin-polarised): 12 s on 16 vCPUs (AMD EPYC)"}, {"method": "r²SCAN, among collinear orders", "program": "our DFT code", "values": {"magnetic order": "antiferromagnetic"}, "volume_above_measured_percent": -1.3, "vCPU_hours": 0.48, "longest_run": "Our DFT code, r²SCAN single point with band energies (12 atoms, 288 k-points, bands at 151 k-points, spin-polarised): 70 s on 4 vCPUs (Intel Xeon Platinum 8259CL)"}, {"method": "r²SCAN, among collinear orders", "program": "VASP 6.6.1", "values": {"magnetic order": "antiferromagnetic"}, "volume_above_measured_percent": -1.4}, {"method": "SCAN, among collinear orders", "program": "VASP 6.6.1", "values": {"magnetic order": "antiferromagnetic"}, "volume_above_measured_percent": -2.0}], "functionals with a Hubbard U": [{"method": "r²SCAN+U, among collinear orders", "program": "our DFT code", "values": {"magnetic order": "antiferromagnetic"}, "volume_above_measured_percent": -1.1, "vCPU_hours": 0.46, "longest_run": "Our DFT code, r²SCAN+U single point (24 atoms, 96 k-points, spin-polarised, light settings): 89 s on 4 vCPUs (AMD EPYC 7R13)"}], "hybrid functionals": [{"method": "B3LYP, among a few collinear orders from r²SCAN's search", "program": "our DFT code", "qualified_as": {"magnetic order": "its energy against the other sort of order wasn't established"}, "values": {"magnetic order": "antiferromagnetic"}, "volume_above_measured_percent": 2.1, "vCPU_hours": 2.3, "longest_run": "Our DFT code, B3LYP single point (12 atoms, 36 k-points, spin-polarised): 2.1 min on 16 vCPUs (Intel Xeon)"}, {"method": "HSE06+D3, among a few collinear orders from r²SCAN's search", "program": "our DFT code", "qualified_as": {"magnetic order": "its energy against the other sort of order wasn't established"}, "values": {"magnetic order": "antiferromagnetic"}, "volume_above_measured_percent": -4.4, "vCPU_hours": 2.3, "longest_run": "Our DFT code, r²SCAN+rVV10 single point with band energies (12 atoms, 288 k-points, bands at 151 k-points, spin-polarised): 80 s on 16 vCPUs (Intel Xeon)"}, {"method": "HSE06, among a few collinear orders from r²SCAN's search", "program": "our DFT code", "qualified_as": {"magnetic order": "its energy against the other sort of order wasn't established"}, "values": {"magnetic order": "antiferromagnetic"}, "volume_above_measured_percent": -0.6, "vCPU_hours": 2.4, "longest_run": "Our DFT code, HSE06 single point, with its SCF unconverged (12 atoms, 36 k-points, spin-polarised): 1.9 min on 16 vCPUs (Intel Xeon)"}, {"method": "HSEsol, among a few collinear orders from r²SCAN's search", "program": "our DFT code", "qualified_as": {"magnetic order": "its energy against the other sort of order wasn't established"}, "values": {"magnetic order": "antiferromagnetic"}, "volume_above_measured_percent": -3.7, "vCPU_hours": 3.8, "longest_run": "Our DFT code, HSEsol single point with band energies (12 atoms, 60 k-points, bands at 4 k-points, spin-polarised): 3.5 min on 16 vCPUs (Intel Xeon)"}, {"method": "PBE0, among a few collinear orders from r²SCAN's search", "program": "our DFT code", "qualified_as": {"magnetic order": "its energy against the other sort of order wasn't established"}, "values": {"magnetic order": "antiferromagnetic"}, "volume_above_measured_percent": -0.6, "vCPU_hours": 1.9, "longest_run": "Our DFT code, r²SCAN single point (12 atoms, 288 k-points, spin-polarised): 59 s on 4 vCPUs (AMD EPYC 7R43)"}, {"method": "r²SCAN0, among a few collinear orders from r²SCAN's search", "program": "our DFT code", "qualified_as": {"magnetic order": "its energy against the other sort of order wasn't established"}, "values": {"magnetic order": "antiferromagnetic"}, "volume_above_measured_percent": -2.2, "vCPU_hours": 1.9, "longest_run": "Our DFT code, r²SCAN0 relaxation (12 atoms, 36 k-points, spin-polarised, 5 steps): 81 s on 16 vCPUs (Intel Xeon)"}, {"method": "r²SCANh, among a few collinear orders from r²SCAN's search", "program": "our DFT code", "qualified_as": {"magnetic order": "its energy against the other sort of order wasn't established"}, "values": {"magnetic order": "antiferromagnetic"}, "volume_above_measured_percent": -1.6, "vCPU_hours": 2.1, "longest_run": "Our DFT code, r²SCANh single point (12 atoms, 36 k-points, spin-polarised): 1.8 min on 16 vCPUs (AMD EPYC)"}]}, "without_a_value": [{"methods": ["OFR2 in VASP"], "why": "Our set-up doesn't run it."}]}